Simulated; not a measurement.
{"formula": "Lu", "space_group": "P6_3/mmc", "property": "cell", "units": {"volume": "Å³ per atom", "a": "Å", "c": "Å"}, "notes": ["The measured volume is a single paper's, mostly at room temperature, and other papers' can differ from it by 1 or 2%.", "A calculated cell leaves out zero-point and thermal expansion, unless its method names them.", "The starting structure is a measured one from the Crystallography Open Database, with 2 atoms in the primitive cell.", "Each ground state has the lowest of a few collinear magnetic orders, which needn't be the real crystal's.", "A method without structure_from relaxed the crystal itself. Its time sums all of its runs on this crystal, with any search of magnetic orders. A method with structure_from starts from that ground state, whose runs its time leaves out, and so does one with relaxed_again_from, which then relaxes the crystal by its own method. Runs on elements and free atoms, which many crystals share, are mostly left out too. Machines differ, so like runs' times can differ severalfold. K-points are counted before symmetry."], "measured": [{"quantity": "volume", "value": 29.7, "conditions": "at an unlisted temperature", "source": "Harris and Raynor, Journal of the Less-Common Metals 17, 336, 1969; COD 1538083"}, {"quantity": "a", "value": 3.51, "conditions": "at an unlisted temperature", "source": "Harris and Raynor, Journal of the Less-Common Metals 17, 336, 1969; COD 1538083"}, {"quantity": "c", "value": 5.567, "conditions": "at an unlisted temperature", "source": "Harris and Raynor, Journal of the Less-Common Metals 17, 336, 1969; COD 1538083"}], "calculated": {"the local density approximation": [{"method": "LDA", "program": "our DFT code", "values": {"volume": 25.98, "a": 3.384, "c": 5.24}, "minus_measured": {"volume": -3.72, "a": -0.126, "c": -0.327}, "volume_above_measured_percent": -12.5, "magnetic_order": "none", "vCPU_hours": 0.096, "longest_run": "Our DFT code, LDA single point (4 atoms, 784 k-points, spin-polarised, light settings): 19 s on 4 vCPUs (AMD EPYC)"}], "GGAs": [{"method": "AM05", "program": "VASP 6.6.1", "values": {"volume": 27.87, "a": 3.459, "c": 5.38}, "minus_measured": {"volume": -1.83, "a": -0.051, "c": -0.187}, "volume_above_measured_percent": -6.1, "magnetic_order": "none"}, {"method": "BLYP", "program": "our DFT code", "values": {"volume": 29.77, "a": 3.539, "c": 5.49}, "minus_measured": {"volume": 0.07, "a": 0.029, "c": -0.077}, "volume_above_measured_percent": 0.3, "magnetic_order": "none", "vCPU_hours": 0.17, "longest_run": "Our DFT code, BLYP single point (4 atoms, 576 k-points, spin-polarised, light settings): 74 s on 4 vCPUs (Intel Xeon)"}, {"method": "PBE", "program": "our DFT code", "values": {"volume": 29.09, "a": 3.507, "c": 5.461}, "minus_measured": {"volume": -0.61, "a": -0.003, "c": -0.106}, "volume_above_measured_percent": -2.1, "magnetic_order": "none", "vCPU_hours": 0.17, "longest_run": "Our DFT code, PBE single point (4 atoms, 576 k-points, spin-polarised, light settings): 75 s on 4 vCPUs (Intel Xeon)"}, {"method": "PBEsol", "program": "our DFT code", "values": {"volume": 27.47, "a": 3.445, "c": 5.347}, "minus_measured": {"volume": -2.23, "a": -0.065, "c": -0.22}, "volume_above_measured_percent": -7.5, "magnetic_order": "none", "vCPU_hours": 0.1, "longest_run": "Our DFT code, PBEsol relaxation (2 atoms, 2,025 k-points, 5 steps): 18 s on 4 vCPUs (Intel Xeon)"}, {"method": "revPBE", "program": "our DFT code", "values": {"volume": 30.07, "a": 3.543, "c": 5.531}, "minus_measured": {"volume": 0.37, "a": 0.033, "c": -0.036}, "volume_above_measured_percent": 1.2, "magnetic_order": "none", "vCPU_hours": 0.18, "longest_run": "Our DFT code, revPBE single point (4 atoms, 576 k-points, spin-polarised, light settings): 76 s on 4 vCPUs (Intel Xeon)"}, {"method": "RPBE", "program": "our DFT code", "values": {"volume": 30.44, "a": 3.556, "c": 5.558}, "minus_measured": {"volume": 0.74, "a": 0.046, "c": -0.009}, "volume_above_measured_percent": 2.5, "magnetic_order": "none", "vCPU_hours": 0.32, "longest_run": "Our DFT code, RPBE relaxation (2 atoms, 4,332 k-points, spin-polarised, 3 steps): 69 s on 4 vCPUs (AMD EPYC)"}, {"method": "PBEsol, at 300 K with vibrations, on the crystal relaxed again in that", "program": "Our DFT code; the learned potential PET-MAD; the learned potential PET-OMat", "relaxed_again_from": "r²SCAN", "calculation": "quasi-harmonic phonons", "notes": ["Learned potentials only chose its wavevectors and screened its stability."], "values": {"volume": 27.7}, "details": {"volume": "and 27.47 without them"}, "minus_measured": {"volume": -2.0}, "vCPU_hours": 0.79, "longest_run": "Our DFT code, PBEsol single point (8 atoms, 140 k-points): 68 s on 4 vCPUs (Intel Xeon)"}], "GGAs with dispersion forces": [{"method": "BEEF-vdW", "program": "VASP 6.6.1", "values": {"volume": 29.31, "a": 3.516, "c": 5.476}, "minus_measured": {"volume": -0.39, "a": 0.006, "c": -0.091}, "volume_above_measured_percent": -1.3, "magnetic_order": "none"}, {"method": "optB86b-vdW", "program": "VASP 6.6.1", "values": {"volume": 27.89, "a": 3.461, "c": 5.377}, "minus_measured": {"volume": -1.81, "a": -0.049, "c": -0.19}, "volume_above_measured_percent": -6.1, "magnetic_order": "none"}, {"method": "optB88-vdW", "program": "VASP 6.6.1", "values": {"volume": 28.15, "a": 3.473, "c": 5.389}, "minus_measured": {"volume": -1.55, "a": -0.037, "c": -0.178}, "volume_above_measured_percent": -5.2, "magnetic_order": "none"}, {"method": "PBE+D3", "program": "our DFT code", "values": {"volume": 27.82, "a": 3.457, "c": 5.377}, "minus_measured": {"volume": -1.88, "a": -0.053, "c": -0.19}, "volume_above_measured_percent": -6.3, "magnetic_order": "none", "vCPU_hours": 0.14, "longest_run": "Our DFT code, PBE+D3 single point (4 atoms, 576 k-points, spin-polarised, light settings): 35 s on 4 vCPUs (AMD EPYC)"}, {"method": "rev-vdW-DF2", "program": "VASP 6.6.1", "values": {"volume": 28.0, "a": 3.465, "c": 5.384}, "minus_measured": {"volume": -1.7, "a": -0.045, "c": -0.183}, "volume_above_measured_percent": -5.7, "magnetic_order": "none"}, {"method": "revPBE+D3", "program": "our DFT code", "values": {"volume": 27.76, "a": 3.453, "c": 5.376}, "minus_measured": {"volume": -1.94, "a": -0.057, "c": -0.191}, "volume_above_measured_percent": -6.5, "magnetic_order": "none", "vCPU_hours": 0.12, "longest_run": "Our DFT code, revPBE+D3 single point (4 atoms, 576 k-points, spin-polarised, light settings): 31 s on 4 vCPUs (Intel Xeon)"}, {"method": "rVV10", "program": "VASP 6.6.1", "values": {"volume": 28.72, "a": 3.491, "c": 5.441}, "minus_measured": {"volume": -0.98, "a": -0.019, "c": -0.126}, "volume_above_measured_percent": -3.3, "magnetic_order": "none"}, {"method": "vdW-DF-cx", "program": "VASP 6.6.1", "values": {"volume": 27.55, "a": 3.448, "c": 5.352}, "minus_measured": {"volume": -2.15, "a": -0.062, "c": -0.215}, "volume_above_measured_percent": -7.2, "magnetic_order": "none"}, {"method": "vdW-DF2", "program": "VASP 6.6.1", "values": {"volume": 30.08, "a": 3.547, "c": 5.521}, "minus_measured": {"volume": 0.38, "a": 0.037, "c": -0.046}, "volume_above_measured_percent": 1.3, "magnetic_order": "none"}, {"method": "vdW-DF3-opt2", "program": "VASP 6.6.1", "values": {"volume": 27.85, "a": 3.459, "c": 5.374}, "minus_measured": {"volume": -1.85, "a": -0.051, "c": -0.193}, "volume_above_measured_percent": -6.2, "magnetic_order": "none"}], "meta-GGAs": [{"method": "LAK", "program": "VASP 6.6.1", "values": {"volume": 30.56, "a": 3.52, "c": 5.695}, "minus_measured": {"volume": 0.86, "a": 0.01, "c": 0.128}, "volume_above_measured_percent": 2.9, "magnetic_order": "ferromagnetic"}, {"method": "MS2", "program": "VASP 6.6.1", "values": {"volume": 28.02, "a": 3.468, "c": 5.382}, "minus_measured": {"volume": -1.68, "a": -0.042, "c": -0.185}, "volume_above_measured_percent": -5.6, "magnetic_order": "none"}, {"method": "r²SCAN", "program": "our DFT code", "values": {"volume": 29.29, "a": 3.475, "c": 5.603}, "minus_measured": {"volume": -0.41, "a": -0.035, "c": 0.036}, "volume_above_measured_percent": -1.4, "magnetic_order": "ferromagnetic", "vCPU_hours": 2.3, "longest_run": "Our DFT code, r²SCAN single point (4 atoms, 576 k-points, spin-polarised, light settings): 5.0 min on 4 vCPUs (Intel Xeon)"}, {"method": "r²SCAN", "program": "VASP 6.6.1", "values": {"volume": 29.63, "a": 3.487, "c": 5.628}, "minus_measured": {"volume": -0.07, "a": -0.023, "c": 0.061}, "volume_above_measured_percent": -0.2, "magnetic_order": "ferromagnetic"}, {"method": "r²SCAN+D3", "program": "our DFT code", "values": {"volume": 28.73, "a": 3.453, "c": 5.563}, "minus_measured": {"volume": -0.97, "a": -0.057, "c": -0.004}, "volume_above_measured_percent": -3.3, "magnetic_order": "ferromagnetic", "vCPU_hours": 1.9, "longest_run": "Our DFT code, r²SCAN+D3 relaxation (4 atoms, 2,166 k-points, spin-polarised, 5 steps): 3.9 min on 16 vCPUs (AMD EPYC)"}, {"method": "r²SCAN+D4", "program": "our DFT code", "values": {"volume": 29.11, "a": 3.468, "c": 5.591}, "minus_measured": {"volume": -0.59, "a": -0.042, "c": 0.024}, "volume_above_measured_percent": -2.0, "magnetic_order": "ferromagnetic", "vCPU_hours": 1.9, "longest_run": "Our DFT code, r²SCAN+D4 single point (4 atoms, 576 k-points, spin-polarised, light settings): 3.1 min on 4 vCPUs (AMD EPYC)"}, {"method": "r²SCAN+rVV10", "program": "our DFT code", "values": {"volume": 28.79, "a": 3.456, "c": 5.568}, "minus_measured": {"volume": -0.91, "a": -0.054, "c": 0.001}, "volume_above_measured_percent": -3.1, "magnetic_order": "ferromagnetic", "vCPU_hours": 4.0, "longest_run": "Our DFT code, r²SCAN+rVV10 single point (4 atoms, 576 k-points, spin-polarised, light settings): 5.8 min on 4 vCPUs (Intel Xeon)"}, {"method": "r²SCAN, at 300 K with vibrations", "program": "Our DFT code; the learned potential PET-OMat", "structure_from": "r²SCAN", "calculation": "quasi-harmonic phonons", "magnetic_order_of_its_ground_state": "ferromagnetic", "notes": ["Learned potentials only chose its wavevectors and screened its stability."], "values": {"volume": 29.54}, "details": {"volume": "and 29.29 without them"}, "minus_measured": {"volume": -0.16}, "vCPU_hours": 6.9, "longest_run": "Our DFT code, r²SCAN single point (8 atoms, 144 k-points, spin-polarised): 3.1 min on 16 vCPUs (Intel Xeon)"}], "hybrid functionals": [{"method": "B3LYP", "program": "our DFT code", "values": {"volume": 30.63, "a": 3.533, "c": 5.665}, "minus_measured": {"volume": 0.93, "a": 0.023, "c": 0.098}, "volume_above_measured_percent": 3.1, "magnetic_order": "ferromagnetic, undecided", "vCPU_hours": 22, "longest_run": "Our DFT code, B3LYP relaxation (4 atoms, 484 k-points, spin-polarised, 4 steps): 31 min on 16 vCPUs (Intel Xeon)"}, {"method": "HSE06", "program": "our DFT code", "values": {"volume": 30.58, "a": 3.527, "c": 5.677}, "minus_measured": {"volume": 0.88, "a": 0.017, "c": 0.11}, "volume_above_measured_percent": 3.0, "magnetic_order": "ferromagnetic, undecided", "vCPU_hours": 9.9, "longest_run": "Our DFT code, HSE06 relaxation (4 atoms, 484 k-points, spin-polarised, 4 steps): 13 min on 16 vCPUs (AMD EPYC)"}, {"method": "HSE06+D3", "program": "our DFT code", "values": {"volume": 28.7, "a": 3.455, "c": 5.553}, "minus_measured": {"volume": -1.0, "a": -0.055, "c": -0.014}, "volume_above_measured_percent": -3.4, "magnetic_order": "ferromagnetic, undecided", "vCPU_hours": 13, "longest_run": "Our DFT code, HSE06+D3 relaxation (4 atoms, 484 k-points, spin-polarised, 4 steps): 20 min on 16 vCPUs (Intel Xeon)"}, {"method": "HSEsol", "program": "our DFT code", "values": {"volume": 29.44, "a": 3.486, "c": 5.594}, "minus_measured": {"volume": -0.26, "a": -0.024, "c": 0.027}, "volume_above_measured_percent": -0.9, "magnetic_order": "ferromagnetic, undecided", "vCPU_hours": 8.1, "longest_run": "Our DFT code, HSEsol relaxation (4 atoms, 484 k-points, spin-polarised, 4 steps): 8.3 min on 16 vCPUs (AMD EPYC)"}, {"method": "PBE0", "program": "our DFT code", "values": {"volume": 30.45, "a": 3.521, "c": 5.671}, "minus_measured": {"volume": 0.75, "a": 0.011, "c": 0.104}, "volume_above_measured_percent": 2.5, "magnetic_order": "ferromagnetic, undecided", "vCPU_hours": 15, "longest_run": "Our DFT code, PBE0 relaxation (4 atoms, 484 k-points, spin-polarised, 4 steps): 16 min on 16 vCPUs (AMD EPYC)"}, {"method": "r²SCAN0", "program": "our DFT code", "values": {"volume": 30.38, "a": 3.515, "c": 5.677}, "minus_measured": {"volume": 0.68, "a": 0.005, "c": 0.11}, "volume_above_measured_percent": 2.3, "magnetic_order": "ferromagnetic, undecided", "vCPU_hours": 15, "longest_run": "Our DFT code, r²SCAN0 relaxation (4 atoms, 484 k-points, spin-polarised, 4 steps): 24 min on 16 vCPUs (AMD EPYC)"}, {"method": "r²SCANh", "program": "our DFT code", "values": {"volume": 29.78, "a": 3.494, "c": 5.633}, "minus_measured": {"volume": 0.08, "a": -0.016, "c": 0.066}, "volume_above_measured_percent": 0.3, "magnetic_order": "ferromagnetic, undecided", "vCPU_hours": 7.9, "longest_run": "Our DFT code, r²SCANh relaxation (4 atoms, 484 k-points, spin-polarised, 4 steps): 7.4 min on 16 vCPUs (AMD EPYC)"}]}, "without_a_value": [{"methods": ["revTPSS in VASP"], "why": "Our set-up doesn't run it."}, {"methods": ["AFQMC on the volume, on r²SCAN in our DFT code"], "why": "Our set-up doesn't run it: As it's set up here, AFQMC walks closed shells at one k-point, so it takes only an insulator without moments, and this crystal isn't one."}]}